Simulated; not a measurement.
{"formula": "HfO2", "space_group": "P2_1/c", "property": "cell", "units": {"volume": "Å³ per atom", "a": "Å", "b": "Å", "c": "Å", "β": "degrees"}, "notes": ["The measured volume is a single paper's, mostly at room temperature, and other papers' can differ from it by 1 or 2%.", "A calculated cell leaves out zero-point and thermal expansion, unless its method names them.", "The starting structure is a measured one from the Crystallography Open Database, with 12 atoms in the primitive cell.", "The measured cell has been carried to the calculated one's setting, which needn't be its paper's.", "A method without structure_from relaxed the crystal itself. Its time sums all of its runs on this crystal, with any search of magnetic orders. A method with structure_from starts from that ground state, whose runs its time leaves out, and so does one with relaxed_again_from, which then relaxes the crystal by its own method. Runs on elements and free atoms, which many crystals share, are mostly left out too. Machines differ, so like runs' times can differ severalfold. K-points are counted before symmetry."], "measured": [{"quantity": "volume", "value": 11.53, "conditions": "at an unlisted temperature", "source": "Journal of Solid State Chemistry 179, 512, 2006; COD 1528988"}, {"quantity": "a", "value": 5.118, "conditions": "at an unlisted temperature", "source": "Journal of Solid State Chemistry 179, 512, 2006; COD 1528988"}, {"quantity": "b", "value": 5.186, "conditions": "at an unlisted temperature", "source": "Journal of Solid State Chemistry 179, 512, 2006; COD 1528988"}, {"quantity": "c", "value": 5.284, "conditions": "at an unlisted temperature", "source": "Journal of Solid State Chemistry 179, 512, 2006; COD 1528988"}, {"quantity": "β", "value": 99.35, "conditions": "at an unlisted temperature", "source": "Journal of Solid State Chemistry 179, 512, 2006; COD 1528988"}], "calculated": {"learned potentials": [{"method": "MACE-MPA-0 (a learned potential that was trained on PBE), at its own relaxed structure and not DFT's", "program": "UPET 0.3.1; MACE 0.3.16; ASE 3.30", "calculation": "a look by learned potentials", "values": {"volume": 11.75}, "minus_measured": {"volume": 0.22}, "vCPU_hours": 0.39, "longest_run": "The learned potentials MACE-MPA-0, PET-MAD, PET-OMat and PET-OMATPES, relaxation in each (40 atoms): 59 s on 4 vCPUs (AMD EPYC)", "time_is_shared_with": ["PET-MAD", "PET-OMATPES", "PET-OMat"]}, {"method": "PET-MAD (a learned potential that was trained on r²SCAN), at its own relaxed structure and not DFT's", "program": "UPET 0.3.1; MACE 0.3.16; ASE 3.30", "calculation": "a look by learned potentials", "values": {"volume": 11.57}, "minus_measured": {"volume": 0.04}, "vCPU_hours": 0.39, "longest_run": "The learned potentials MACE-MPA-0, PET-MAD, PET-OMat and PET-OMATPES, relaxation in each (40 atoms): 59 s on 4 vCPUs (AMD EPYC)", "time_is_shared_with": ["PET-OMATPES", "PET-OMat", "MACE-MPA-0"]}, {"method": "PET-OMat (a learned potential that was trained on PBE), at its own relaxed structure and not DFT's", "program": "UPET 0.3.1; MACE 0.3.16; ASE 3.30", "calculation": "a look by learned potentials", "values": {"volume": 11.67}, "minus_measured": {"volume": 0.14}, "vCPU_hours": 0.39, "longest_run": "The learned potentials MACE-MPA-0, PET-MAD, PET-OMat and PET-OMATPES, relaxation in each (40 atoms): 59 s on 4 vCPUs (AMD EPYC)", "time_is_shared_with": ["PET-MAD", "PET-OMATPES", "MACE-MPA-0"]}, {"method": "PET-OMATPES (a learned potential that was trained on r²SCAN), at its own relaxed structure and not DFT's", "program": "UPET 0.3.1; MACE 0.3.16; ASE 3.30", "calculation": "a look by learned potentials", "values": {"volume": 11.37}, "minus_measured": {"volume": -0.16}, "vCPU_hours": 0.39, "longest_run": "The learned potentials MACE-MPA-0, PET-MAD, PET-OMat and PET-OMATPES, relaxation in each (40 atoms): 59 s on 4 vCPUs (AMD EPYC)", "time_is_shared_with": ["PET-MAD", "PET-OMat", "MACE-MPA-0"]}], "the local density approximation": [{"method": "LDA", "program": "our DFT code", "values": {"volume": 11.12, "a": 5.048, "b": 5.14, "c": 5.215, "β": 99.58}, "minus_measured": {"volume": -0.41, "a": -0.07, "b": -0.046, "c": -0.069, "β": 0.23}, "volume_above_measured_percent": -3.6, "vCPU_hours": 0.16, "longest_run": "Our DFT code, LDA relaxation (12 atoms, 80 k-points, 8 steps): 53 s on 4 vCPUs (Intel Xeon)"}], "GGAs": [{"method": "AM05", "program": "VASP 6.6.1", "values": {"volume": 11.43, "a": 5.099, "b": 5.178, "c": 5.271, "β": 99.76}, "minus_measured": {"volume": -0.1, "a": -0.019, "b": -0.008, "c": -0.013, "β": 0.41}, "volume_above_measured_percent": -0.9}, {"method": "BLYP", "program": "our DFT code", "values": {"volume": 12.16, "a": 5.214, "b": 5.237, "c": 5.42, "β": 99.59}, "minus_measured": {"volume": 0.63, "a": 0.096, "b": 0.051, "c": 0.136, "β": 0.24}, "volume_above_measured_percent": 5.4, "vCPU_hours": 0.15, "longest_run": "Our DFT code, BLYP relaxation (12 atoms, 72 k-points, 8 steps): 56 s on 4 vCPUs (Intel Xeon)"}, {"method": "PBE", "program": "VASP 6.6.1", "values": {"volume": 11.8, "a": 5.159, "b": 5.212, "c": 5.344, "β": 99.67}, "minus_measured": {"volume": 0.27, "a": 0.041, "b": 0.026, "c": 0.06, "β": 0.32}, "volume_above_measured_percent": 2.4}, {"method": "PBE", "program": "our DFT code", "values": {"volume": 11.83, "a": 5.161, "b": 5.212, "c": 5.352, "β": 99.65}, "minus_measured": {"volume": 0.3, "a": 0.043, "b": 0.026, "c": 0.068, "β": 0.3}, "volume_above_measured_percent": 2.6, "vCPU_hours": 0.14, "longest_run": "Our DFT code, PBE relaxation (12 atoms, 72 k-points, 7 steps): 50 s on 4 vCPUs (Intel Xeon)"}, {"method": "PBEsol", "program": "our DFT code", "values": {"volume": 11.42, "a": 5.096, "b": 5.177, "c": 5.27, "β": 99.62}, "minus_measured": {"volume": -0.11, "a": -0.022, "b": -0.009, "c": -0.014, "β": 0.27}, "volume_above_measured_percent": -0.9, "vCPU_hours": 0.15, "longest_run": "Our DFT code, PBEsol relaxation (12 atoms, 72 k-points, 8 steps): 50 s on 4 vCPUs (Intel Xeon)"}, {"method": "PBEsol", "program": "VASP 6.6.1", "values": {"volume": 11.42, "a": 5.097, "b": 5.177, "c": 5.267, "β": 99.65}, "minus_measured": {"volume": -0.11, "a": -0.021, "b": -0.009, "c": -0.017, "β": 0.3}, "volume_above_measured_percent": -1.0}, {"method": "revPBE", "program": "our DFT code", "values": {"volume": 12.03, "a": 5.192, "b": 5.233, "c": 5.388, "β": 99.69}, "minus_measured": {"volume": 0.5, "a": 0.074, "b": 0.047, "c": 0.104, "β": 0.34}, "volume_above_measured_percent": 4.3, "vCPU_hours": 0.15, "longest_run": "Our DFT code, revPBE relaxation (12 atoms, 72 k-points, 8 steps): 54 s on 4 vCPUs (Intel Xeon)"}, {"method": "RPBE", "program": "our DFT code", "values": {"volume": 12.1, "a": 5.203, "b": 5.241, "c": 5.402, "β": 99.69}, "minus_measured": {"volume": 0.57, "a": 0.085, "b": 0.055, "c": 0.118, "β": 0.34}, "volume_above_measured_percent": 4.9, "vCPU_hours": 0.16, "longest_run": "Our DFT code, RPBE relaxation (12 atoms, 72 k-points, 8 steps): 57 s on 4 vCPUs (Intel Xeon)"}], "GGAs with dispersion forces": [{"method": "BEEF-vdW", "program": "VASP 6.6.1", "values": {"volume": 11.86, "a": 5.165, "b": 5.215, "c": 5.358, "β": 99.46}, "minus_measured": {"volume": 0.33, "a": 0.047, "b": 0.029, "c": 0.074, "β": 0.11}, "volume_above_measured_percent": 2.9}, {"method": "optB86b-vdW", "program": "VASP 6.6.1", "values": {"volume": 11.54, "a": 5.108, "b": 5.206, "c": 5.276, "β": 99.34}, "minus_measured": {"volume": 0.01, "a": -0.01, "b": 0.02, "c": -0.008, "β": -0.01}, "volume_above_measured_percent": 0.0}, {"method": "optB88-vdW", "program": "VASP 6.6.1", "values": {"volume": 11.67, "a": 5.132, "b": 5.207, "c": 5.312, "β": 99.43}, "minus_measured": {"volume": 0.14, "a": 0.014, "b": 0.021, "c": 0.028, "β": 0.08}, "volume_above_measured_percent": 1.2}, {"method": "PBE+D3", "program": "our DFT code", "values": {"volume": 11.63, "a": 5.127, "b": 5.202, "c": 5.306, "β": 99.51}, "minus_measured": {"volume": 0.1, "a": 0.009, "b": 0.016, "c": 0.022, "β": 0.16}, "volume_above_measured_percent": 0.8, "vCPU_hours": 0.15, "longest_run": "Our DFT code, PBE+D3 relaxation (12 atoms, 72 k-points, 8 steps): 54 s on 4 vCPUs (Intel Xeon)"}, {"method": "rev-vdW-DF2", "program": "VASP 6.6.1", "values": {"volume": 11.59, "a": 5.12, "b": 5.198, "c": 5.298, "β": 99.52}, "minus_measured": {"volume": 0.06, "a": 0.002, "b": 0.012, "c": 0.014, "β": 0.17}, "volume_above_measured_percent": 0.5}, {"method": "revPBE+D3", "program": "our DFT code", "values": {"volume": 11.63, "a": 5.122, "b": 5.215, "c": 5.295, "β": 99.36}, "minus_measured": {"volume": 0.1, "a": 0.004, "b": 0.029, "c": 0.011, "β": 0.01}, "volume_above_measured_percent": 0.8, "vCPU_hours": 0.16, "longest_run": "Our DFT code, revPBE+D3 relaxation (12 atoms, 72 k-points, 8 steps): 58 s on 4 vCPUs (Intel Xeon)"}, {"method": "rVV10", "program": "VASP 6.6.1", "values": {"volume": 11.95, "a": 5.179, "b": 5.231, "c": 5.366, "β": 99.42}, "minus_measured": {"volume": 0.42, "a": 0.061, "b": 0.045, "c": 0.082, "β": 0.07}, "volume_above_measured_percent": 3.7}, {"method": "vdW-DF-cx", "program": "VASP 6.6.1", "values": {"volume": 11.42, "a": 5.086, "b": 5.202, "c": 5.246, "β": 99.24}, "minus_measured": {"volume": -0.11, "a": -0.032, "b": 0.016, "c": -0.038, "β": -0.11}, "volume_above_measured_percent": -1.0}, {"method": "vdW-DF2", "program": "VASP 6.6.1", "values": {"volume": 12.35, "a": 5.238, "b": 5.263, "c": 5.446, "β": 99.3}, "minus_measured": {"volume": 0.82, "a": 0.12, "b": 0.077, "c": 0.162, "β": -0.05}, "volume_above_measured_percent": 7.1}, {"method": "vdW-DF3-opt2", "program": "VASP 6.6.1", "values": {"volume": 11.53, "a": 5.109, "b": 5.199, "c": 5.28, "β": 99.41}, "minus_measured": {"volume": 0.0, "a": -0.009, "b": 0.013, "c": -0.004, "β": 0.06}, "volume_above_measured_percent": 0.0}], "meta-GGAs": [{"method": "LAK", "program": "VASP 6.6.1", "values": {"volume": 11.77, "a": 5.157, "b": 5.193, "c": 5.347, "β": 99.45}, "minus_measured": {"volume": 0.24, "a": 0.039, "b": 0.007, "c": 0.063, "β": 0.1}, "volume_above_measured_percent": 2.1}, {"method": "MS2", "program": "VASP 6.6.1", "values": {"volume": 11.41, "a": 5.093, "b": 5.179, "c": 5.264, "β": 99.61}, "minus_measured": {"volume": -0.12, "a": -0.025, "b": -0.007, "c": -0.02, "β": 0.26}, "volume_above_measured_percent": -1.1}, {"method": "revTPSS", "program": "VASP 6.6.1", "values": {"volume": 11.52, "a": 5.099, "b": 5.217, "c": 5.264, "β": 99.28}, "minus_measured": {"volume": -0.01, "a": -0.019, "b": 0.031, "c": -0.02, "β": -0.07}, "volume_above_measured_percent": -0.1}, {"method": "r²SCAN", "program": "our DFT code", "values": {"volume": 11.54, "a": 5.114, "b": 5.181, "c": 5.296, "β": 99.49}, "minus_measured": {"volume": 0.01, "a": -0.004, "b": -0.005, "c": 0.012, "β": 0.14}, "volume_above_measured_percent": 0.0, "vCPU_hours": 0.16, "longest_run": "Our DFT code, r²SCAN relaxation (12 atoms, 72 k-points, 7 steps): 47 s on 4 vCPUs (AMD EPYC)"}, {"method": "r²SCAN", "program": "VASP 6.6.1", "values": {"volume": 11.49, "a": 5.11, "b": 5.179, "c": 5.286, "β": 99.55}, "minus_measured": {"volume": -0.04, "a": -0.008, "b": -0.007, "c": 0.002, "β": 0.2}, "volume_above_measured_percent": -0.3}, {"method": "r²SCAN", "program": "ABINIT 10.8.3", "values": {"volume": 11.42, "a": 5.099, "b": 5.163, "c": 5.276, "β": 99.53}, "minus_measured": {"volume": -0.11, "a": -0.019, "b": -0.023, "c": -0.008, "β": 0.18}, "volume_above_measured_percent": -1.0}, {"method": "r²SCAN+D3", "program": "our DFT code", "values": {"volume": 11.44, "a": 5.097, "b": 5.18, "c": 5.27, "β": 99.36}, "minus_measured": {"volume": -0.09, "a": -0.021, "b": -0.006, "c": -0.014, "β": 0.01}, "volume_above_measured_percent": -0.8, "vCPU_hours": 0.22, "longest_run": "Our DFT code, r²SCAN+D3 relaxation (12 atoms, 72 k-points, 8 steps): 83 s on 4 vCPUs (Intel Xeon)"}, {"method": "r²SCAN+D4", "program": "our DFT code", "values": {"volume": 11.47, "a": 5.102, "b": 5.178, "c": 5.279, "β": 99.4}, "minus_measured": {"volume": -0.06, "a": -0.016, "b": -0.008, "c": -0.005, "β": 0.05}, "volume_above_measured_percent": -0.6, "vCPU_hours": 0.22, "longest_run": "Our DFT code, r²SCAN+D4 relaxation (12 atoms, 72 k-points, 8 steps): 83 s on 4 vCPUs (Intel Xeon)"}, {"method": "r²SCAN+rVV10", "program": "our DFT code", "values": {"volume": 11.42, "a": 5.091, "b": 5.184, "c": 5.26, "β": 99.27}, "minus_measured": {"volume": -0.11, "a": -0.027, "b": -0.002, "c": -0.024, "β": -0.08}, "volume_above_measured_percent": -1.0, "vCPU_hours": 0.32, "longest_run": "Our DFT code, r²SCAN+rVV10 single point (12 atoms, 72 k-points, spin-polarised): 41 s on 4 vCPUs (Intel Xeon)"}, {"method": "SCAN", "program": "VASP 6.6.1", "values": {"volume": 11.39, "a": 5.096, "b": 5.16, "c": 5.271, "β": 99.61}, "minus_measured": {"volume": -0.14, "a": -0.022, "b": -0.026, "c": -0.013, "β": 0.26}, "volume_above_measured_percent": -1.2}], "hybrid functionals": [{"method": "B3LYP", "program": "our DFT code", "values": {"volume": 11.86, "a": 5.175, "b": 5.196, "c": 5.366, "β": 99.54}, "minus_measured": {"volume": 0.33, "a": 0.057, "b": 0.01, "c": 0.082, "β": 0.19}, "volume_above_measured_percent": 2.8, "vCPU_hours": 2.2, "longest_run": "Our DFT code, B3LYP relaxation (12 atoms, 3×3×3 k-mesh, 8 steps): 7.1 min on 16 vCPUs (AMD EPYC)"}, {"method": "HSE06", "program": "our DFT code", "values": {"volume": 11.56, "a": 5.127, "b": 5.174, "c": 5.301, "β": 99.57}, "minus_measured": {"volume": 0.03, "a": 0.009, "b": -0.012, "c": 0.017, "β": 0.22}, "volume_above_measured_percent": 0.2, "vCPU_hours": 2.2, "longest_run": "Our DFT code, HSE06 relaxation (12 atoms, 3×3×3 k-mesh, 7 steps): 5.3 min on 16 vCPUs (AMD EPYC)"}, {"method": "HSE06", "program": "VASP 6.6.1", "values": {"volume": 11.46, "a": 5.113, "b": 5.163, "c": 5.285, "β": 99.6}, "minus_measured": {"volume": -0.07, "a": -0.005, "b": -0.023, "c": 0.001, "β": 0.25}, "volume_above_measured_percent": -0.6}, {"method": "HSE06+D3", "program": "our DFT code", "values": {"volume": 11.3, "a": 5.081, "b": 5.168, "c": 5.235, "β": 99.32}, "minus_measured": {"volume": -0.23, "a": -0.037, "b": -0.018, "c": -0.049, "β": -0.03}, "volume_above_measured_percent": -2.0, "vCPU_hours": 1.9, "longest_run": "Our DFT code, HSE06+D3 relaxation (12 atoms, 3×3×3 k-mesh, 5 steps): 5.3 min on 16 vCPUs (AMD EPYC)"}, {"method": "HSEsol", "program": "our DFT code", "values": {"volume": 11.29, "a": 5.084, "b": 5.151, "c": 5.247, "β": 99.5}, "minus_measured": {"volume": -0.24, "a": -0.034, "b": -0.035, "c": -0.037, "β": 0.15}, "volume_above_measured_percent": -2.1, "vCPU_hours": 1.9, "longest_run": "Our DFT code, HSEsol relaxation (12 atoms, 3×3×3 k-mesh, 7 steps): 6.0 min on 16 vCPUs (AMD EPYC)"}, {"method": "PBE0", "program": "our DFT code", "values": {"volume": 11.56, "a": 5.127, "b": 5.175, "c": 5.301, "β": 99.55}, "minus_measured": {"volume": 0.03, "a": 0.009, "b": -0.011, "c": 0.017, "β": 0.2}, "volume_above_measured_percent": 0.2, "vCPU_hours": 0.78, "longest_run": "Our DFT code, PBE0 relaxation (12 atoms, 3×3×3 k-mesh, 7 steps): 1.7 min on 16 vCPUs (AMD EPYC)"}, {"method": "r²SCAN0", "program": "our DFT code", "values": {"volume": 11.41, "a": 5.1, "b": 5.162, "c": 5.273, "β": 99.4}, "minus_measured": {"volume": -0.12, "a": -0.018, "b": -0.024, "c": -0.011, "β": 0.05}, "volume_above_measured_percent": -1.0, "vCPU_hours": 0.71, "longest_run": "Our DFT code, r²SCAN0 relaxation (12 atoms, 3×3×3 k-mesh, 5 steps): 84 s on 16 vCPUs (AMD EPYC)"}, {"method": "r²SCANh", "program": "our DFT code", "values": {"volume": 11.48, "a": 5.109, "b": 5.172, "c": 5.286, "β": 99.44}, "minus_measured": {"volume": -0.05, "a": -0.009, "b": -0.014, "c": 0.002, "β": 0.09}, "volume_above_measured_percent": -0.4, "vCPU_hours": 1.3, "longest_run": "Our DFT code, r²SCANh relaxation (12 atoms, 3×3×3 k-mesh, 4 steps): 3.6 min on 16 vCPUs (AMD EPYC)"}]}, "without_a_value": [{"methods": ["r²SCAN-L in VASP"], "why": "Our set-up doesn't run it."}, {"methods": ["OFR2 in VASP"], "why": "Our set-up doesn't run it."}]}